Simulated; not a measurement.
{"formula": "BaEr2CuO5", "space_group": "Pnma", "property": "cell", "units": {"volume": "Å³ per atom", "a": "Å", "b": "Å", "c": "Å"}, "notes": ["The measured volume is a single paper's, mostly at room temperature, and other papers' can differ from it by 1 or 2%.", "A calculated cell leaves out zero-point and thermal expansion, unless its method names them.", "The starting structure is a measured one from the Crystallography Open Database, with 36 atoms in the primitive cell.", "Our PAW files hold the 4f electrons of Er in the core, as those of a trivalent ion, so its 4f moments and levels are left out unless a method treats that shell by name.", "The ground states with a U are in r²SCAN+U (U = 3 eV on Cu).", "Each ground state has the lowest of a few collinear magnetic orders, which needn't be the real crystal's.", "A method without structure_from relaxed the crystal itself. Its time sums all of its runs on this crystal, with any search of magnetic orders. A method with structure_from starts from that ground state, whose runs its time leaves out, and so does one with relaxed_again_from, which then relaxes the crystal by its own method. Runs on elements and free atoms, which many crystals share, are mostly left out too. Machines differ, so like runs' times can differ severalfold. K-points are counted before symmetry."], "measured": [{"quantity": "volume", "value": 13.4, "conditions": "at an unlisted temperature", "source": "Kan et al., Journal of the European Ceramic Society 21, 2593, 2001; COD 1526526"}, {"quantity": "a", "value": 12.12, "conditions": "at an unlisted temperature", "source": "Kan et al., Journal of the European Ceramic Society 21, 2593, 2001; COD 1526526"}, {"quantity": "b", "value": 5.613, "conditions": "at an unlisted temperature", "source": "Kan et al., Journal of the European Ceramic Society 21, 2593, 2001; COD 1526526"}, {"quantity": "c", "value": 7.093, "conditions": "at an unlisted temperature", "source": "Kan et al., Journal of the European Ceramic Society 21, 2593, 2001; COD 1526526"}], "calculated": {"the local density approximation": [{"method": "LDA", "program": "dft", "values": {"volume": 12.63, "a": 11.864, "b": 5.522, "c": 6.943}, "minus_measured": {"volume": -0.77, "a": -0.256, "b": -0.091, "c": -0.15}, "volume_above_measured_percent": -5.7, "magnetic_order": "antiferromagnetic", "vCPU_hours": 9.7, "longest_run": "LDA single point with band energies (72 atoms, 54 k-points, bands at 80 k-points, spin-polarised): 8.9 min on 16 vCPUs (Intel Xeon)"}], "GGAs": [{"method": "BLYP", "program": "dft", "values": {"volume": 14.28, "a": 12.278, "b": 5.725, "c": 7.312}, "minus_measured": {"volume": 0.88, "a": 0.158, "b": 0.112, "c": 0.219}, "volume_above_measured_percent": 6.5, "magnetic_order": "antiferromagnetic", "vCPU_hours": 12, "longest_run": "BLYP single point with band energies (72 atoms, 45 k-points, bands at 48 k-points, spin-polarised): 13 min on 16 vCPUs (AMD EPYC)"}, {"method": "PBE", "program": "dft", "values": {"volume": 13.7, "a": 12.148, "b": 5.658, "c": 7.173}, "minus_measured": {"volume": 0.3, "a": 0.028, "b": 0.045, "c": 0.08}, "volume_above_measured_percent": 2.2, "magnetic_order": "antiferromagnetic", "vCPU_hours": 9.6, "longest_run": "PBE single point with band energies (72 atoms, 48 k-points, bands at 47 k-points, spin-polarised): 7.4 min on 16 vCPUs (AMD EPYC)"}, {"method": "PBEsol", "program": "dft", "values": {"volume": 13.07, "a": 11.984, "b": 5.58, "c": 7.034}, "minus_measured": {"volume": -0.33, "a": -0.136, "b": -0.033, "c": -0.059}, "volume_above_measured_percent": -2.5, "magnetic_order": "antiferromagnetic", "vCPU_hours": 10, "longest_run": "PBEsol relaxation (36 atoms, 80 k-points, spin-polarised, 7 steps): 8.4 min on 16 vCPUs (Intel Xeon)"}, {"method": "revPBE", "program": "dft", "values": {"volume": 14.04, "a": 12.23, "b": 5.699, "c": 7.251}, "minus_measured": {"volume": 0.64, "a": 0.11, "b": 0.086, "c": 0.158}, "volume_above_measured_percent": 4.7, "magnetic_order": "antiferromagnetic", "vCPU_hours": 10.0, "longest_run": "revPBE single point with band energies (72 atoms, 48 k-points, bands at 48 k-points, spin-polarised): 7.0 min on 16 vCPUs (AMD EPYC)"}, {"method": "RPBE", "program": "dft", "values": {"volume": 14.18, "a": 12.264, "b": 5.713, "c": 7.283}, "minus_measured": {"volume": 0.78, "a": 0.144, "b": 0.1, "c": 0.19}, "volume_above_measured_percent": 5.8, "magnetic_order": "antiferromagnetic", "vCPU_hours": 8.8, "longest_run": "RPBE single point with band energies (72 atoms, 48 k-points, bands at 50 k-points, spin-polarised): 6.3 min on 16 vCPUs (AMD EPYC)"}], "GGAs with dispersion forces": [{"method": "PBE+D3", "program": "dft", "values": {"volume": 13.36, "a": 12.066, "b": 5.621, "c": 7.092}, "minus_measured": {"volume": -0.04, "a": -0.054, "b": 0.008, "c": -0.001}, "volume_above_measured_percent": -0.3, "magnetic_order": "antiferromagnetic", "vCPU_hours": 8.6, "longest_run": "PBE+D3 single point with band energies (72 atoms, 48 k-points, bands at 47 k-points, spin-polarised): 6.9 min on 16 vCPUs (AMD EPYC)"}, {"method": "revPBE+D3", "program": "dft", "values": {"volume": 13.39, "a": 12.079, "b": 5.628, "c": 7.093}, "minus_measured": {"volume": -0.01, "a": -0.041, "b": 0.015, "c": 0.0}, "volume_above_measured_percent": -0.1, "magnetic_order": "antiferromagnetic", "vCPU_hours": 9.7, "longest_run": "revPBE+D3 single point (72 atoms, 48 k-points, spin-polarised): 6.3 min on 16 vCPUs (AMD EPYC)"}], "meta-GGAs": [{"method": "r²SCAN", "program": "dft", "values": {"volume": 13.31, "a": 12.057, "b": 5.615, "c": 7.076}, "minus_measured": {"volume": -0.09, "a": -0.063, "b": 0.002, "c": -0.017}, "volume_above_measured_percent": -0.7, "magnetic_order": "antiferromagnetic", "vCPU_hours": 4.9, "longest_run": "r²SCAN single point with band energies (72 atoms, 48 k-points, bands at 55 k-points, spin-polarised): 3.0 min on 16 vCPUs (AMD EPYC)"}, {"method": "r²SCAN+D3", "program": "dft", "values": {"volume": 13.17, "a": 12.022, "b": 5.599, "c": 7.041}, "minus_measured": {"volume": -0.23, "a": -0.098, "b": -0.014, "c": -0.052}, "volume_above_measured_percent": -1.8, "magnetic_order": "antiferromagnetic", "vCPU_hours": 6.1, "longest_run": "r²SCAN+D3 single point with band energies (72 atoms, 48 k-points, bands at 38 k-points, spin-polarised): 3.4 min on 16 vCPUs (Intel Xeon)"}, {"method": "r²SCAN+D4", "program": "dft", "values": {"volume": 13.21, "a": 12.032, "b": 5.604, "c": 7.055}, "minus_measured": {"volume": -0.19, "a": -0.088, "b": -0.009, "c": -0.038}, "volume_above_measured_percent": -1.4, "magnetic_order": "antiferromagnetic", "vCPU_hours": 6.1, "longest_run": "r²SCAN+D4 single point with band energies (72 atoms, 48 k-points, bands at 40 k-points, spin-polarised): 3.1 min on 16 vCPUs (AMD EPYC)"}, {"method": "r²SCAN+rVV10", "program": "dft", "values": {"volume": 13.15, "a": 12.018, "b": 5.598, "c": 7.035}, "minus_measured": {"volume": -0.25, "a": -0.102, "b": -0.015, "c": -0.058}, "volume_above_measured_percent": -1.9, "magnetic_order": "antiferromagnetic", "vCPU_hours": 6.5, "longest_run": "r²SCAN+rVV10 single point with band energies (72 atoms, 48 k-points, bands at 38 k-points, spin-polarised): 6.3 min on 16 vCPUs (AMD EPYC)"}], "functionals with a Hubbard U": [{"method": "r²SCAN+U", "program": "dft", "values": {"volume": 13.32, "a": 12.066, "b": 5.619, "c": 7.076}, "minus_measured": {"volume": -0.08, "a": -0.054, "b": 0.006, "c": -0.017}, "volume_above_measured_percent": -0.6, "magnetic_order": "antiferromagnetic", "vCPU_hours": 5.6, "longest_run": "r²SCAN+U single point with band energies (72 atoms, 48 k-points, bands at 56 k-points, spin-polarised): 3.9 min on 16 vCPUs (AMD EPYC)"}], "hybrid functionals": [{"method": "B3LYP", "program": "dft", "values": {"volume": 13.81, "a": 12.17, "b": 5.669, "c": 7.208}, "minus_measured": {"volume": 0.41, "a": 0.05, "b": 0.056, "c": 0.115}, "volume_above_measured_percent": 3.1, "magnetic_order": "antiferromagnetic", "vCPU_hours": 49, "longest_run": "B3LYP relaxation (72 atoms, 3 k-points, spin-polarised, 9 steps): 40 min on 32 vCPUs (Intel Xeon)"}, {"method": "HSE06", "program": "dft", "values": {"volume": 13.32, "a": 12.05, "b": 5.61, "c": 7.092}, "minus_measured": {"volume": -0.08, "a": -0.07, "b": -0.003, "c": -0.001}, "volume_above_measured_percent": -0.6, "magnetic_order": "antiferromagnetic", "vCPU_hours": 42, "longest_run": "HSE06 single point with band energies (72 atoms, 4 k-points, bands at 3 k-points, spin-polarised): 22 min on 32 vCPUs (Intel Xeon)"}, {"method": "HSE06+D3", "program": "dft", "values": {"volume": 12.89, "a": 11.94, "b": 5.561, "c": 6.991}, "minus_measured": {"volume": -0.51, "a": -0.18, "b": -0.052, "c": -0.102}, "volume_above_measured_percent": -3.8, "magnetic_order": "antiferromagnetic", "vCPU_hours": 53, "longest_run": "HSE06 single point with band energies (72 atoms, 4 k-points, bands at 3 k-points, spin-polarised): 37 min on 32 vCPUs (Intel Xeon)"}, {"method": "HSEsol", "program": "dft", "values": {"volume": 12.91, "a": 11.938, "b": 5.558, "c": 7.004}, "minus_measured": {"volume": -0.49, "a": -0.182, "b": -0.055, "c": -0.089}, "volume_above_measured_percent": -3.7, "magnetic_order": "antiferromagnetic", "vCPU_hours": 45, "longest_run": "HSEsol relaxation (36 atoms, 6 k-points, spin-polarised, 7 steps): 28 min on 16 vCPUs (Intel Xeon)"}, {"method": "PBE0", "program": "dft", "values": {"volume": 13.32, "a": 12.051, "b": 5.61, "c": 7.091}, "minus_measured": {"volume": -0.08, "a": -0.069, "b": -0.003, "c": -0.002}, "volume_above_measured_percent": -0.6, "magnetic_order": "antiferromagnetic", "vCPU_hours": 36, "longest_run": "PBE0 single point with band energies (72 atoms, 4 k-points, bands at 3 k-points, spin-polarised): 20 min on 32 vCPUs (AMD EPYC)"}, {"method": "r²SCAN0", "program": "dft", "values": {"volume": 13.13, "a": 12.011, "b": 5.593, "c": 7.037}, "minus_measured": {"volume": -0.27, "a": -0.109, "b": -0.02, "c": -0.056}, "volume_above_measured_percent": -2.0, "magnetic_order": "antiferromagnetic", "vCPU_hours": 39, "longest_run": "r²SCAN0 relaxation (72 atoms, 3 k-points, spin-polarised, 6 steps): 21 min on 32 vCPUs (AMD EPYC)"}, {"method": "r²SCANh", "program": "dft", "values": {"volume": 13.23, "a": 12.03, "b": 5.604, "c": 7.064}, "minus_measured": {"volume": -0.17, "a": -0.09, "b": -0.009, "c": -0.029}, "volume_above_measured_percent": -1.3, "magnetic_order": "antiferromagnetic", "vCPU_hours": 38, "longest_run": "r²SCANh relaxation (72 atoms, 3 k-points, spin-polarised, 5 steps): 23 min on 32 vCPUs (Intel Xeon)"}]}}